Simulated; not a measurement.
{"formula": "CoPt3", "space_group": "Pm-3m", "property": "magnetic order and moments", "units": {}, "notes": ["A real order can be non-collinear, or repeat over a longer distance than any of the few arrangements that are calculated.", "The measured volume is a single paper's, mostly at room temperature, and other papers' can differ from it by 1 or 2%.", "The starting structure is a measured one from the Crystallography Open Database, with 4 atoms in the primitive cell.", "Each ground state has the lowest of a few collinear magnetic orders, which needn't be the real crystal's.", "A method without structure_from relaxed the crystal itself. Its time sums all of its runs on this crystal, with any search of magnetic orders. A method with structure_from starts from that ground state, whose runs its time leaves out, and so does one with relaxed_again_from, which then relaxes the crystal by its own method. Runs on elements and free atoms, which many crystals share, are mostly left out too. Machines differ, so like runs' times can differ severalfold. K-points are counted before symmetry."], "measured": [{"quantity": "magnetic order", "value": "ferromagnetic", "source": "quoted by Maat et al., Physical Review B, 2001"}], "calculated": {"the local density approximation": [{"method": "LDA, among collinear orders", "program": "our DFT code", "values": {"magnetic order": "ferromagnetic"}, "volume_above_measured_percent": -2.3, "vCPU_hours": 0.16, "longest_run": "Our DFT code, LDA single point (16 atoms, 256 k-points, spin-polarised, light settings): 26 s on 4 vCPUs (Intel Xeon)"}], "GGAs": [{"method": "AM05, among collinear orders", "program": "VASP 6.6.1", "values": {"magnetic order": "ferromagnetic"}, "volume_above_measured_percent": -0.6}, {"method": "BLYP, among collinear orders", "program": "our DFT code", "qualified_as": {"magnetic order": "undecided"}, "values": {"magnetic order": "antiferromagnetic"}, "volume_above_measured_percent": 10.7, "vCPU_hours": 0.41, "longest_run": "Our DFT code, BLYP single point with band energies (8 atoms, 1,728 k-points, bands at 178 k-points, spin-polarised): 23 s on 16 vCPUs (Intel Xeon)"}, {"method": "PBE, among collinear orders", "program": "our DFT code", "qualified_as": {"magnetic order": "undecided"}, "values": {"magnetic order": "antiferromagnetic"}, "volume_above_measured_percent": 4.4, "vCPU_hours": 0.26, "longest_run": "Our DFT code, PBE single point (16 atoms, 216 k-points, spin-polarised, light settings): 35 s on 4 vCPUs (Intel Xeon)"}, {"method": "PBEsol, among collinear orders", "program": "our DFT code", "values": {"magnetic order": "ferromagnetic"}, "volume_above_measured_percent": 0.0, "vCPU_hours": 0.21, "longest_run": "Our DFT code, PBEsol single point (8 atoms, 1,728 k-points, spin-polarised): 33 s on 4 vCPUs (Intel Xeon)"}, {"method": "revPBE, among collinear orders", "program": "our DFT code", "values": {"magnetic order": "antiferromagnetic"}, "volume_above_measured_percent": 5.9, "vCPU_hours": 0.37, "longest_run": "Our DFT code, revPBE single point (8 atoms, 1,728 k-points, spin-polarised): 36 s on 4 vCPUs (Intel Xeon)"}, {"method": "RPBE, among collinear orders", "program": "our DFT code", "values": {"magnetic order": "antiferromagnetic"}, "volume_above_measured_percent": 6.5, "vCPU_hours": 0.58, "longest_run": "Our DFT code, RPBE single point with band energies (8 atoms, 1,728 k-points, bands at 186 k-points, spin-polarised): 67 s on 16 vCPUs (AMD EPYC)"}], "GGAs with dispersion forces": [{"method": "BEEF-vdW, among collinear orders", "program": "VASP 6.6.1", "qualified_as": {"magnetic order": "undecided"}, "caution": "Some of these results are doubtful; see the notes after them.", "values": {"magnetic order": "ferromagnetic"}, "volume_above_measured_percent": 6.8, "notes_on_the_results": {"notes": ["The rougher runs and the final ones disagree by far more than their k-points explain, so they probably reached different fillings of the orbitals. So the differences from parallel spins in the list aren't couplings of the spins and aren't counted as such, and the order is in doubt."]}}, {"method": "optB86b-vdW, among collinear orders", "program": "VASP 6.6.1", "values": {"magnetic order": "ferromagnetic"}, "volume_above_measured_percent": 2.2}, {"method": "optB88-vdW, among collinear orders", "program": "VASP 6.6.1", "qualified_as": {"magnetic order": "undecided"}, "caution": "Some of these results are doubtful; see the notes after them.", "values": {"magnetic order": "ferromagnetic"}, "volume_above_measured_percent": 4.5, "notes_on_the_results": {"notes": ["The rougher runs and the final ones disagree by far more than their k-points explain, so they probably reached different fillings of the orbitals. So the differences from parallel spins in the list aren't couplings of the spins and aren't counted as such, and the order is in doubt."]}}, {"method": "PBE+D3, among collinear orders", "program": "our DFT code", "qualified_as": {"magnetic order": "undecided"}, "values": {"magnetic order": "ferromagnetic"}, "volume_above_measured_percent": 1.0, "vCPU_hours": 0.2, "longest_run": "Our DFT code, PBE+D3 single point (16 atoms, 216 k-points, spin-polarised, light settings): 33 s on 4 vCPUs (Intel Xeon)"}, {"method": "rev-vdW-DF2, among collinear orders", "program": "VASP 6.6.1", "values": {"magnetic order": "ferromagnetic"}, "volume_above_measured_percent": 2.8}, {"method": "revPBE+D3, among collinear orders", "program": "our DFT code", "qualified_as": {"magnetic order": "undecided"}, "values": {"magnetic order": "antiferromagnetic"}, "volume_above_measured_percent": -0.4, "vCPU_hours": 0.26, "longest_run": "Our DFT code, revPBE+D3 single point (16 atoms, 216 k-points, spin-polarised, light settings): 34 s on 4 vCPUs (Intel Xeon)"}, {"method": "vdW-DF-cx, among collinear orders", "program": "VASP 6.6.1", "values": {"magnetic order": "ferromagnetic"}, "volume_above_measured_percent": 0.8}, {"method": "vdW-DF2, among collinear orders", "program": "VASP 6.6.1", "values": {"magnetic order": "ferromagnetic"}, "volume_above_measured_percent": 15.7}, {"method": "vdW-DF3-opt2, among collinear orders", "program": "VASP 6.6.1", "values": {"magnetic order": "ferromagnetic"}, "volume_above_measured_percent": 2.2}], "meta-GGAs": [{"method": "LAK, among collinear orders", "program": "VASP 6.6.1", "values": {"magnetic order": "ferromagnetic"}, "volume_above_measured_percent": 8.4}, {"method": "MS2, among collinear orders", "program": "VASP 6.6.1", "qualified_as": {"magnetic order": "undecided"}, "notes": ["In our tests on magnetic metals, MS2's runs in VASP on one structure settled in states up to 0.17 eV per atom apart."], "caution": "Some of these results are doubtful; see the notes after them.", "values": {"magnetic order": "ferromagnetic"}, "volume_above_measured_percent": 0.9, "notes_on_the_results": {"notes": ["Another order, which lay 27 meV per Co below parallel spins in the rougher runs, has no final run on this state's structure. So their lead may be smaller, and none is counted."]}}, {"method": "OFR2, among collinear orders", "program": "VASP 6.6.1", "values": {"magnetic order": "ferromagnetic"}, "volume_above_measured_percent": 1.3}, {"method": "revTPSS, among collinear orders", "program": "VASP 6.6.1", "qualified_as": {"magnetic order": "undecided"}, "caution": "Some of these results are doubtful; see the notes after them.", "values": {"magnetic order": "ferromagnetic"}, "volume_above_measured_percent": 0.7, "notes_on_the_results": {"notes": ["The rougher runs and the final ones disagree by far more than their k-points explain, so they probably reached different fillings of the orbitals. So the differences from parallel spins in the list aren't couplings of the spins and aren't counted as such, and the order is in doubt."]}}, {"method": "r²SCAN+D3, among collinear orders", "program": "our DFT code", "notes": ["In our tests, without D3, r²SCAN made most magnetic metals' net moments too large, a few by over half. A weak moment can be several times too large, and even a large one may not be real."], "values": {"magnetic order": "ferromagnetic"}, "volume_above_measured_percent": 1.7, "vCPU_hours": 0.48, "longest_run": "Our DFT code, r²SCAN+D3 single point (8 atoms, 810 k-points, spin-polarised): 48 s on 16 vCPUs (Intel Xeon)"}, {"method": "r²SCAN+D4, among collinear orders", "program": "our DFT code", "notes": ["In our tests, without D4, r²SCAN made most magnetic metals' net moments too large, a few by over half. A weak moment can be several times too large, and even a large one may not be real."], "values": {"magnetic order": "ferromagnetic"}, "volume_above_measured_percent": 2.3, "vCPU_hours": 0.58, "longest_run": "Our DFT code, r²SCAN+D4 single point (8 atoms, 810 k-points, spin-polarised): 54 s on 16 vCPUs (Intel Xeon)"}, {"method": "r²SCAN+rVV10, among collinear orders", "program": "our DFT code", "notes": ["In our tests, without rVV10, r²SCAN made most magnetic metals' net moments too large, a few by over half. A weak moment can be several times too large, and even a large one may not be real."], "values": {"magnetic order": "ferromagnetic"}, "volume_above_measured_percent": 1.9, "vCPU_hours": 0.43, "longest_run": "Our DFT code, r²SCAN+rVV10 single point (8 atoms, 810 k-points, spin-polarised): 32 s on 16 vCPUs (AMD EPYC)"}, {"method": "r²SCAN, among collinear orders", "program": "our DFT code", "notes": ["In our tests r²SCAN made most magnetic metals' net moments too large, a few by over half. A weak moment can be several times too large, and even a large one may not be real."], "values": {"magnetic order": "ferromagnetic"}, "volume_above_measured_percent": 3.2, "vCPU_hours": 0.64, "longest_run": "Our DFT code, r²SCAN single point (8 atoms, 810 k-points, spin-polarised): 58 s on 16 vCPUs (Intel Xeon)"}], "hybrid functionals": [{"method": "B3LYP, among a few collinear orders from r²SCAN's search", "program": "our DFT code", "notes": ["In a magnetic alloy or element, B3LYP has several states of the d orbitals, and one of lower symmetry may lie below this one. In our tests in HSE06 one did in four of eight such metals, by 0.04 to 0.21 eV per atom. Opposed spins can themselves lower the symmetry and reach such a state, so the difference between the two orders may be off by as much."], "values": {"magnetic order": "ferromagnetic"}, "volume_above_measured_percent": 9.7, "vCPU_hours": 11, "longest_run": "Our DFT code, B3LYP single point (8 atoms, 216 k-points, spin-polarised): 12 min on 16 vCPUs (Intel Xeon)"}, {"method": "HSE06+D3, among a few collinear orders from r²SCAN's search", "program": "our DFT code", "notes": ["In a magnetic alloy or element, HSE06+D3 has several states of the d orbitals, and one of lower symmetry may lie below this one. In our tests in HSE06 one did in four of eight such metals, by 0.04 to 0.21 eV per atom. Opposed spins can themselves lower the symmetry and reach such a state, so the difference between the two orders may be off by as much."], "values": {"magnetic order": "ferromagnetic"}, "volume_above_measured_percent": 0.0, "vCPU_hours": 6.0, "longest_run": "Our DFT code, HSE06+D3 relaxation (8 atoms, 216 k-points, spin-polarised, 5 steps): 7.2 min on 16 vCPUs (AMD EPYC)"}, {"method": "HSE06, among a few collinear orders from r²SCAN's search", "program": "our DFT code", "notes": ["In a magnetic alloy or element, HSE06 has several states of the d orbitals, and one of lower symmetry may lie below this one. In our tests in HSE06 one did in four of eight such metals, by 0.04 to 0.21 eV per atom. Opposed spins can themselves lower the symmetry and reach such a state, so the difference between the two orders may be off by as much."], "values": {"magnetic order": "ferromagnetic"}, "volume_above_measured_percent": 4.2, "vCPU_hours": 6.8, "longest_run": "Our DFT code, HSE06 relaxation (8 atoms, 216 k-points, spin-polarised, 5 steps): 9.8 min on 16 vCPUs (Intel Xeon)"}, {"method": "HSEsol, among a few collinear orders from r²SCAN's search", "program": "our DFT code", "notes": ["In a magnetic alloy or element, HSEsol has several states of the d orbitals, and one of lower symmetry may lie below this one. In our tests in HSE06 one did in four of eight such metals, by 0.04 to 0.21 eV per atom. Opposed spins can themselves lower the symmetry and reach such a state, so the difference between the two orders may be off by as much."], "values": {"magnetic order": "ferromagnetic"}, "volume_above_measured_percent": 1.4, "vCPU_hours": 5.8, "longest_run": "Our DFT code, HSEsol relaxation (8 atoms, 216 k-points, spin-polarised, 5 steps): 9.9 min on 16 vCPUs (Intel Xeon)"}, {"method": "PBE0, among a few collinear orders from r²SCAN's search", "program": "our DFT code", "notes": ["In a magnetic alloy or element, PBE0 has several states of the d orbitals, and one of lower symmetry may lie below this one. In our tests in HSE06 one did in four of eight such metals, by 0.04 to 0.21 eV per atom. Opposed spins can themselves lower the symmetry and reach such a state, so the difference between the two orders may be off by as much."], "values": {"magnetic order": "ferromagnetic"}, "volume_above_measured_percent": 4.3, "vCPU_hours": 9.0, "longest_run": "Our DFT code, PBE0 relaxation (8 atoms, 216 k-points, spin-polarised, 5 steps): 17 min on 16 vCPUs (Intel Xeon)"}, {"method": "r²SCAN0, among a few collinear orders from r²SCAN's search", "program": "our DFT code", "notes": ["In a magnetic alloy or element, r²SCAN0 has several states of the d orbitals, and one of lower symmetry may lie below this one. In our tests in HSE06 one did in four of eight such metals, by 0.04 to 0.21 eV per atom. Opposed spins can themselves lower the symmetry and reach such a state, so the difference between the two orders may be off by as much."], "values": {"magnetic order": "ferromagnetic"}, "volume_above_measured_percent": 3.8, "vCPU_hours": 7.9, "longest_run": "Our DFT code, r²SCAN0 relaxation (8 atoms, 216 k-points, spin-polarised, 4 steps): 9.1 min on 16 vCPUs (AMD EPYC)"}, {"method": "r²SCANh, among a few collinear orders from r²SCAN's search", "program": "our DFT code", "notes": ["In a magnetic alloy or element, r²SCANh has several states of the d orbitals, and one of lower symmetry may lie below this one. In our tests in HSE06 one did in four of eight such metals, by 0.04 to 0.21 eV per atom. Opposed spins can themselves lower the symmetry and reach such a state, so the difference between the two orders may be off by as much."], "values": {"magnetic order": "ferromagnetic"}, "volume_above_measured_percent": 3.4, "vCPU_hours": 6.2, "longest_run": "Our DFT code, r²SCANh relaxation (8 atoms, 216 k-points, spin-polarised, 4 steps): 8.0 min on 16 vCPUs (Intel Xeon)"}]}, "without_a_value": [{"methods": ["rVV10 in VASP"], "why": "It gave no result. The structure did not settle into a minimum."}, {"methods": ["r²SCAN in VASP"], "why": "It gave no result. The electrons settled in another state when the bands were calculated."}, {"methods": ["PBE+U in our DFT code"], "why": "Our set-up doesn't run it: PBE+U's Hubbard U and elements' energies were fitted to oxides, and don't hold in an alloy."}, {"methods": ["SCAN in VASP"], "why": "Our set-up doesn't run it."}]}